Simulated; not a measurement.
{"formula": "Ni3V2O8", "space_group": "Cmce", "property": "magnetic order and moments", "units": {}, "notes": ["A real order can be non-collinear, or repeat over a longer distance than any of the few arrangements that are calculated.", "A calculated order is given here only by its sort, so an antiferromagnetic one may have another pattern than the measured one.", "The measured volume is a single paper's, mostly at room temperature, and other papers' can differ from it by 1 or 2%.", "The starting structure is a measured one from the Crystallography Open Database, with 26 atoms in the primitive cell.", "The ground states with a U are in r²SCAN+U (U = 2.4 eV on Ni and 1 eV on V) and PBE+U (U = 6.2 eV on Ni and 2.4 eV on V).", "Each ground state has the lowest of a few collinear magnetic orders, which needn't be the real crystal's.", "A method without structure_from relaxed the crystal itself. Its time sums all of its runs on this crystal, with any search of magnetic orders. A method with structure_from starts from that ground state, whose runs its time leaves out, and so does one with relaxed_again_from, which then relaxes the crystal by its own method. Runs on elements and free atoms, which many crystals share, are mostly left out too. Machines differ, so like runs' times can differ severalfold. K-points are counted before symmetry."], "measured": [{"quantity": "magnetic order", "value": "antiferromagnetic", "conditions": "commensurate, with a weak ferromagnetic moment, at 1.6 K, by neutron diffraction, on a powder and a single crystal", "source": "Kenzelmann et al., arXiv:cond-mat/0510386, 2005"}], "calculated": {"the local density approximation": [{"method": "LDA, among collinear orders", "program": "our DFT code", "values": {"magnetic order": "antiferromagnetic"}, "volume_above_measured_percent": -7.9, "vCPU_hours": 2.3, "longest_run": "Our DFT code, LDA single point with band energies (26 atoms, 168 k-points, bands at 275 k-points, spin-polarised): 2.2 min on 16 vCPUs (Intel Xeon)"}], "GGAs": [{"method": "AM05, among collinear orders", "program": "VASP 6.6.1", "qualified_as": {"magnetic order": "undecided"}, "values": {"magnetic order": "ferrimagnetic"}, "volume_above_measured_percent": -3.5}, {"method": "BLYP, among collinear orders", "program": "our DFT code", "qualified_as": {"magnetic order": "undecided"}, "values": {"magnetic order": "ferrimagnetic"}, "volume_above_measured_percent": 4.8, "vCPU_hours": 2.0, "longest_run": "Our DFT code, BLYP single point (52 atoms, 24 k-points, spin-polarised, light settings): 43 s on 16 vCPUs (Intel Xeon)"}, {"method": "PBE, among collinear orders", "program": "our DFT code", "qualified_as": {"magnetic order": "undecided"}, "values": {"magnetic order": "ferrimagnetic"}, "volume_above_measured_percent": 0.9, "vCPU_hours": 1.8, "longest_run": "Our DFT code, PBE single point with band energies (26 atoms, 160 k-points, bands at 10 k-points, spin-polarised): 46 s on 16 vCPUs (AMD EPYC)"}, {"method": "PBEsol, among collinear orders", "program": "our DFT code", "qualified_as": {"magnetic order": "undecided"}, "values": {"magnetic order": "antiferromagnetic"}, "volume_above_measured_percent": -4.0, "vCPU_hours": 3.0, "longest_run": "Our DFT code, PBEsol single point with band energies (26 atoms, 144 k-points, bands at 276 k-points, spin-polarised): 2.5 min on 16 vCPUs (Intel Xeon)"}, {"method": "revPBE, among collinear orders", "program": "our DFT code", "qualified_as": {"magnetic order": "undecided"}, "values": {"magnetic order": "ferrimagnetic"}, "volume_above_measured_percent": 3.7, "vCPU_hours": 1.9, "longest_run": "Our DFT code, revPBE single point (26 atoms, 192 k-points, spin-polarised): 49 s on 16 vCPUs (Intel Xeon)"}, {"method": "RPBE, among collinear orders", "program": "our DFT code", "qualified_as": {"magnetic order": "undecided"}, "values": {"magnetic order": "ferrimagnetic"}, "volume_above_measured_percent": 4.8, "vCPU_hours": 2.2, "longest_run": "Our DFT code, RPBE single point (26 atoms, 144 k-points, spin-polarised): 68 s on 16 vCPUs (AMD EPYC)"}], "GGAs with dispersion forces": [{"method": "BEEF-vdW, among collinear orders", "program": "VASP 6.6.1", "qualified_as": {"magnetic order": "undecided"}, "values": {"magnetic order": "ferrimagnetic"}, "volume_above_measured_percent": 3.3}, {"method": "optB86b-vdW, among collinear orders", "program": "VASP 6.6.1", "qualified_as": {"magnetic order": "undecided"}, "values": {"magnetic order": "antiferromagnetic"}, "volume_above_measured_percent": -1.9}, {"method": "optB88-vdW, among collinear orders", "program": "VASP 6.6.1", "qualified_as": {"magnetic order": "undecided"}, "values": {"magnetic order": "antiferromagnetic"}, "volume_above_measured_percent": -0.4}, {"method": "PBE+D3, among collinear orders", "program": "our DFT code", "qualified_as": {"magnetic order": "undecided"}, "caution": "Some of these results are doubtful; see the notes after them.", "values": {"magnetic order": "antiferromagnetic"}, "volume_above_measured_percent": -1.3, "vCPU_hours": 1.6, "longest_run": "Our DFT code, PBE+D3 single point with band energies (26 atoms, 144 k-points, bands at 276 k-points, spin-polarised): 42 s on 16 vCPUs (AMD EPYC)", "notes_on_the_results": {"notes": ["D3's coefficients change steeply with this crystal's size, which may have given it a false cell, energy, modulus or magnetic order."]}}, {"method": "rev-vdW-DF2, among collinear orders", "program": "VASP 6.6.1", "qualified_as": {"magnetic order": "undecided"}, "values": {"magnetic order": "antiferromagnetic"}, "volume_above_measured_percent": -1.6}, {"method": "revPBE+D3, among collinear orders", "program": "our DFT code", "qualified_as": {"magnetic order": "undecided"}, "caution": "Some of these results are doubtful; see the notes after them.", "values": {"magnetic order": "antiferromagnetic"}, "volume_above_measured_percent": -0.9, "vCPU_hours": 2.3, "longest_run": "Our DFT code, revPBE+D3 single point with band energies (26 atoms, 144 k-points, bands at 179 k-points, spin-polarised): 2.1 min on 16 vCPUs (AMD EPYC)", "notes_on_the_results": {"notes": ["D3's coefficients change steeply with this crystal's size, which may have given it a false cell, energy, modulus or magnetic order."]}}, {"method": "rVV10, among collinear orders", "program": "VASP 6.6.1", "qualified_as": {"magnetic order": "undecided"}, "values": {"magnetic order": "antiferromagnetic"}, "volume_above_measured_percent": 1.7}, {"method": "vdW-DF-cx, among collinear orders", "program": "VASP 6.6.1", "qualified_as": {"magnetic order": "undecided"}, "values": {"magnetic order": "antiferromagnetic"}, "volume_above_measured_percent": -3.1}, {"method": "vdW-DF2, among collinear orders", "program": "VASP 6.6.1", "qualified_as": {"magnetic order": "undecided"}, "values": {"magnetic order": "antiferromagnetic"}, "volume_above_measured_percent": 7.2}, {"method": "vdW-DF3-opt2, among collinear orders", "program": "VASP 6.6.1", "qualified_as": {"magnetic order": "undecided"}, "values": {"magnetic order": "antiferromagnetic"}, "volume_above_measured_percent": -2.1}], "meta-GGAs": [{"method": "LAK, among collinear orders", "program": "VASP 6.6.1", "qualified_as": {"magnetic order": "undecided"}, "values": {"magnetic order": "ferrimagnetic"}, "volume_above_measured_percent": 2.1}, {"method": "MS2, among collinear orders", "program": "VASP 6.6.1", "qualified_as": {"magnetic order": "undecided"}, "values": {"magnetic order": "antiferromagnetic"}, "volume_above_measured_percent": -1.7}, {"method": "r²SCAN+D3, among collinear orders", "program": "our DFT code", "qualified_as": {"magnetic order": "undecided"}, "values": {"magnetic order": "ferrimagnetic"}, "volume_above_measured_percent": -2.5, "vCPU_hours": 2.2, "longest_run": "Our DFT code, r²SCAN+D3 relaxation (26 atoms, 160 k-points, spin-polarised, 5 steps): 2.6 min on 16 vCPUs (AMD EPYC)"}, {"method": "r²SCAN+rVV10, among collinear orders", "program": "our DFT code", "qualified_as": {"magnetic order": "undecided"}, "values": {"magnetic order": "ferrimagnetic"}, "volume_above_measured_percent": -2.7, "vCPU_hours": 2.1, "longest_run": "Our DFT code, r²SCAN+rVV10 relaxation (26 atoms, 160 k-points, spin-polarised, 5 steps): 73 s on 16 vCPUs (Intel Xeon)"}, {"method": "r²SCAN, among collinear orders", "program": "our DFT code", "qualified_as": {"magnetic order": "undecided"}, "values": {"magnetic order": "ferrimagnetic"}, "volume_above_measured_percent": -1.6, "vCPU_hours": 1.4, "H100_GPU_hours": 0.0018, "longest_run": "Our DFT code, r²SCAN single point (26 atoms, 160 k-points, spin-polarised): 1.7 min on 4 vCPUs (Intel Xeon 6975P-C)"}, {"method": "r²SCAN, among collinear orders", "program": "VASP 6.6.1", "qualified_as": {"magnetic order": "undecided"}, "values": {"magnetic order": "ferrimagnetic"}, "volume_above_measured_percent": -1.5}], "functionals with a Hubbard U": [{"method": "PBE+U, among collinear orders", "program": "our DFT code", "qualified_as": {"magnetic order": "undecided"}, "values": {"magnetic order": "ferrimagnetic"}, "volume_above_measured_percent": 5.0, "vCPU_hours": 1.3, "longest_run": "Our DFT code, PBE+U single point (52 atoms, 12 k-points, spin-polarised, light settings): 43 s on 4 vCPUs (AMD EPYC)"}, {"method": "r²SCAN+U, among collinear orders", "program": "our DFT code", "qualified_as": {"magnetic order": "undecided"}, "values": {"magnetic order": "ferrimagnetic"}, "volume_above_measured_percent": -0.1, "vCPU_hours": 1.4, "longest_run": "Our DFT code, r²SCAN+U single point (26 atoms, 160 k-points, spin-polarised): 3.4 min on 4 vCPUs (Intel Xeon Platinum 8175M)"}], "hybrid functionals": [{"method": "B3LYP, among a few collinear orders from r²SCAN's search", "program": "our DFT code", "qualified_as": {"magnetic order": "undecided"}, "values": {"magnetic order": "ferrimagnetic"}, "volume_above_measured_percent": 2.7, "vCPU_hours": 12, "H100_GPU_hours": 0.00082, "longest_run": "Our DFT code, B3LYP relaxation (26 atoms, 32 k-points, spin-polarised, 6 steps): 13 min on 16 vCPUs (Intel Xeon)"}, {"method": "HSE06+D3, among a few collinear orders from r²SCAN's search", "program": "our DFT code", "qualified_as": {"magnetic order": "undecided"}, "caution": "Some of these results are doubtful; see the notes after them.", "values": {"magnetic order": "ferrimagnetic"}, "volume_above_measured_percent": -2.4, "vCPU_hours": 11, "longest_run": "Our DFT code, HSE06+D3 single point (26 atoms, 32 k-points, spin-polarised): 12 min on 16 vCPUs (Intel Xeon)", "notes_on_the_results": {"notes": ["D3's coefficients change steeply with this crystal's size, which may have given it a false cell, energy, modulus or magnetic order."]}}, {"method": "HSE06, among a few collinear orders from r²SCAN's search", "program": "our DFT code", "qualified_as": {"magnetic order": "undecided"}, "values": {"magnetic order": "ferrimagnetic"}, "volume_above_measured_percent": -0.2, "vCPU_hours": 8.1, "H100_GPU_hours": 0.00082, "longest_run": "Our DFT code, HSE06 single point (26 atoms, 32 k-points, spin-polarised): 7.5 min on 16 vCPUs (AMD EPYC)"}, {"method": "HSEsol, among a few collinear orders from r²SCAN's search", "program": "our DFT code", "qualified_as": {"magnetic order": "undecided"}, "values": {"magnetic order": "ferrimagnetic"}, "volume_above_measured_percent": -3.5, "vCPU_hours": 22, "H100_GPU_hours": 0.00082, "longest_run": "Our DFT code, HSEsol relaxation (26 atoms, 32 k-points, spin-polarised, 7 steps): 17 min on 16 vCPUs (AMD EPYC)"}, {"method": "PBE0, among a few collinear orders from r²SCAN's search", "program": "our DFT code", "qualified_as": {"magnetic order": "undecided"}, "values": {"magnetic order": "ferrimagnetic"}, "volume_above_measured_percent": -0.3, "vCPU_hours": 7.1, "H100_GPU_hours": 0.00082, "longest_run": "Our DFT code, PBE0 relaxation (26 atoms, 32 k-points, spin-polarised, 6 steps): 4.1 min on 16 vCPUs (AMD EPYC)"}, {"method": "r²SCAN0, among a few collinear orders from r²SCAN's search", "program": "our DFT code", "qualified_as": {"magnetic order": "undecided"}, "values": {"magnetic order": "ferrimagnetic"}, "volume_above_measured_percent": -1.8, "vCPU_hours": 11, "H100_GPU_hours": 0.00082, "longest_run": "Our DFT code, r²SCAN0 relaxation (26 atoms, 32 k-points, spin-polarised, 6 steps): 9.8 min on 16 vCPUs (Intel Xeon)"}, {"method": "r²SCANh, among a few collinear orders from r²SCAN's search", "program": "our DFT code", "qualified_as": {"magnetic order": "undecided"}, "values": {"magnetic order": "ferrimagnetic"}, "volume_above_measured_percent": -1.6, "vCPU_hours": 7.6, "H100_GPU_hours": 0.00082, "longest_run": "Our DFT code, r²SCANh single point (26 atoms, 32 k-points, spin-polarised): 5.5 min on 16 vCPUs (Intel Xeon)"}]}, "without_a_value": [{"methods": ["SCAN in VASP"], "why": "Our set-up doesn't run it."}, {"methods": ["revTPSS in VASP"], "why": "It gave no result. It was stopped before it finished."}, {"methods": ["OFR2 in VASP"], "why": "Our set-up doesn't run it."}]}